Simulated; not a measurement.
{"formula": "ScRu", "space_group": "Pm-3m", "property": "cell", "units": {"volume": "Å³ per atom", "a": "Å"}, "notes": ["The measured volume is a single paper's, mostly at room temperature, and other papers' can differ from it by 1 or 2%.", "A calculated cell leaves out zero-point and thermal expansion, unless its method names them.", "The starting structure is a measured one from the Crystallography Open Database, with 2 atoms in the primitive cell.", "A method without structure_from relaxed the crystal itself. Its time sums all of its runs on this crystal, with any search of magnetic orders. A method with structure_from starts from that ground state, whose runs its time leaves out, and so does one with relaxed_again_from, which then relaxes the crystal by its own method. Runs on elements and free atoms, which many crystals share, are mostly left out too. Machines differ, so like runs' times can differ severalfold. K-points are counted before symmetry."], "measured": [{"quantity": "volume", "value": 16.43, "conditions": "at an unlisted temperature", "source": "Transactions of the Metallurgical Society of AIME 224, 1082, 1962; COD 1523180"}, {"quantity": "a", "value": 3.203, "conditions": "at an unlisted temperature", "source": "Transactions of the Metallurgical Society of AIME 224, 1082, 1962; COD 1523180"}], "calculated": {"learned potentials": [{"method": "MACE-MPA-0 (a learned potential that was trained on PBE), at its own relaxed structure and not DFT's", "program": "UPET 0.3.1; MACE 0.3.16; ASE 3.30", "calculation": "a look by learned potentials", "values": {"volume": 16.63}, "minus_measured": {"volume": 0.2}, "vCPU_hours": 0.3, "longest_run": "The learned potentials MACE-MPA-0, PET-MAD, PET-OMat and PET-OMATPES, relaxation in each (24 atoms): 45 s on 4 vCPUs (AMD EPYC)", "time_is_shared_with": ["PET-MAD", "PET-OMATPES", "PET-OMat"]}, {"method": "PET-MAD (a learned potential that was trained on r²SCAN), at its own relaxed structure and not DFT's", "program": "UPET 0.3.1; MACE 0.3.16; ASE 3.30", "calculation": "a look by learned potentials", "values": {"volume": 16.31}, "minus_measured": {"volume": -0.12}, "vCPU_hours": 0.3, "longest_run": "The learned potentials MACE-MPA-0, PET-MAD, PET-OMat and PET-OMATPES, relaxation in each (24 atoms): 45 s on 4 vCPUs (AMD EPYC)", "time_is_shared_with": ["PET-OMATPES", "PET-OMat", "MACE-MPA-0"]}, {"method": "PET-OMat (a learned potential that was trained on PBE), at its own relaxed structure and not DFT's", "program": "UPET 0.3.1; MACE 0.3.16; ASE 3.30", "calculation": "a look by learned potentials", "values": {"volume": 16.56}, "minus_measured": {"volume": 0.13}, "vCPU_hours": 0.3, "longest_run": "The learned potentials MACE-MPA-0, PET-MAD, PET-OMat and PET-OMATPES, relaxation in each (24 atoms): 45 s on 4 vCPUs (AMD EPYC)", "time_is_shared_with": ["PET-MAD", "PET-OMATPES", "MACE-MPA-0"]}, {"method": "PET-OMATPES (a learned potential that was trained on r²SCAN), at its own relaxed structure and not DFT's", "program": "UPET 0.3.1; MACE 0.3.16; ASE 3.30", "calculation": "a look by learned potentials", "values": {"volume": 16.36}, "minus_measured": {"volume": -0.07}, "vCPU_hours": 0.3, "longest_run": "The learned potentials MACE-MPA-0, PET-MAD, PET-OMat and PET-OMATPES, relaxation in each (24 atoms): 45 s on 4 vCPUs (AMD EPYC)", "time_is_shared_with": ["PET-MAD", "PET-OMat", "MACE-MPA-0"]}], "the local density approximation": [{"method": "LDA", "program": "our DFT code", "values": {"volume": 15.39, "a": 3.134}, "minus_measured": {"volume": -1.04, "a": -0.069}, "volume_above_measured_percent": -6.3, "vCPU_hours": 0.083, "longest_run": "Our DFT code, LDA single point (4 atoms, 1,024 k-points, spin-polarised, light settings): 12 s on 4 vCPUs (Intel Xeon)"}], "GGAs": [{"method": "AM05", "program": "VASP 6.6.1", "values": {"volume": 15.86, "a": 3.165}, "minus_measured": {"volume": -0.57, "a": -0.038}, "volume_above_measured_percent": -3.5}, {"method": "BLYP", "program": "our DFT code", "values": {"volume": 17.17, "a": 3.25}, "minus_measured": {"volume": 0.74, "a": 0.047}, "volume_above_measured_percent": 4.5, "vCPU_hours": 0.1, "longest_run": "Our DFT code, BLYP single point (4 atoms, 1,024 k-points, spin-polarised, light settings): 23 s on 4 vCPUs (Intel Xeon)"}, {"method": "PBE", "program": "VASP 6.6.1", "values": {"volume": 16.55, "a": 3.211}, "minus_measured": {"volume": 0.12, "a": 0.008}, "volume_above_measured_percent": 0.7}, {"method": "PBE", "program": "our DFT code", "values": {"volume": 16.55, "a": 3.211}, "minus_measured": {"volume": 0.12, "a": 0.008}, "volume_above_measured_percent": 0.7, "vCPU_hours": 0.091, "longest_run": "Our DFT code, PBE single point (4 atoms, 1,024 k-points, spin-polarised, light settings): 19 s on 4 vCPUs (Intel Xeon)"}, {"method": "PBEsol", "program": "our DFT code", "values": {"volume": 15.88, "a": 3.167}, "minus_measured": {"volume": -0.55, "a": -0.036}, "volume_above_measured_percent": -3.4, "vCPU_hours": 0.11, "longest_run": "Our DFT code, PBEsol single point (4 atoms, 1,024 k-points, spin-polarised, light settings): 20 s on 4 vCPUs (Intel Xeon)"}, {"method": "PBEsol", "program": "VASP 6.6.1", "values": {"volume": 15.88, "a": 3.167}, "minus_measured": {"volume": -0.55, "a": -0.036}, "volume_above_measured_percent": -3.3}, {"method": "revPBE", "program": "our DFT code", "values": {"volume": 16.86, "a": 3.23}, "minus_measured": {"volume": 0.43, "a": 0.027}, "volume_above_measured_percent": 2.6, "vCPU_hours": 0.13, "longest_run": "Our DFT code, revPBE single point (4 atoms, 1,024 k-points, spin-polarised, light settings): 29 s on 4 vCPUs (Intel Xeon)"}, {"method": "RPBE", "program": "our DFT code", "values": {"volume": 16.98, "a": 3.238}, "minus_measured": {"volume": 0.55, "a": 0.035}, "volume_above_measured_percent": 3.3, "vCPU_hours": 0.11, "longest_run": "Our DFT code, RPBE single point (4 atoms, 1,024 k-points, spin-polarised, light settings): 21 s on 4 vCPUs (Intel Xeon)"}], "GGAs with dispersion forces": [{"method": "BEEF-vdW", "program": "VASP 6.6.1", "values": {"volume": 16.65, "a": 3.217}, "minus_measured": {"volume": 0.22, "a": 0.014}, "volume_above_measured_percent": 1.3}, {"method": "optB86b-vdW", "program": "VASP 6.6.1", "values": {"volume": 16.13, "a": 3.183}, "minus_measured": {"volume": -0.3, "a": -0.02}, "volume_above_measured_percent": -1.8}, {"method": "optB88-vdW", "program": "VASP 6.6.1", "values": {"volume": 16.36, "a": 3.198}, "minus_measured": {"volume": -0.07, "a": -0.005}, "volume_above_measured_percent": -0.4}, {"method": "PBE+D3", "program": "our DFT code", "values": {"volume": 15.92, "a": 3.17}, "minus_measured": {"volume": -0.51, "a": -0.033}, "volume_above_measured_percent": -3.1, "vCPU_hours": 0.097, "longest_run": "Our DFT code, PBE+D3 single point (4 atoms, 1,024 k-points, spin-polarised, light settings): 14 s on 4 vCPUs (Intel Xeon)"}, {"method": "rev-vdW-DF2", "program": "VASP 6.6.1", "values": {"volume": 16.17, "a": 3.186}, "minus_measured": {"volume": -0.26, "a": -0.017}, "volume_above_measured_percent": -1.6}, {"method": "revPBE+D3", "program": "our DFT code", "values": {"volume": 15.66, "a": 3.152}, "minus_measured": {"volume": -0.77, "a": -0.051}, "volume_above_measured_percent": -4.7, "vCPU_hours": 0.093, "longest_run": "Our DFT code, revPBE+D3 single point (4 atoms, 1,024 k-points, spin-polarised, light settings): 16 s on 4 vCPUs (Intel Xeon)"}, {"method": "rVV10", "program": "VASP 6.6.1", "values": {"volume": 16.82, "a": 3.228}, "minus_measured": {"volume": 0.39, "a": 0.025}, "volume_above_measured_percent": 2.4}, {"method": "vdW-DF-cx", "program": "VASP 6.6.1", "values": {"volume": 15.94, "a": 3.171}, "minus_measured": {"volume": -0.49, "a": -0.032}, "volume_above_measured_percent": -3.0}, {"method": "vdW-DF2", "program": "VASP 6.6.1", "values": {"volume": 17.57, "a": 3.275}, "minus_measured": {"volume": 1.14, "a": 0.072}, "volume_above_measured_percent": 6.9}, {"method": "vdW-DF3-opt2", "program": "VASP 6.6.1", "values": {"volume": 16.1, "a": 3.182}, "minus_measured": {"volume": -0.33, "a": -0.021}, "volume_above_measured_percent": -2.0}], "meta-GGAs": [{"method": "LAK", "program": "VASP 6.6.1", "values": {"volume": 17.04, "a": 3.242}, "minus_measured": {"volume": 0.61, "a": 0.039}, "volume_above_measured_percent": 3.7}, {"method": "MS2", "program": "VASP 6.6.1", "values": {"volume": 16.26, "a": 3.192}, "minus_measured": {"volume": -0.17, "a": -0.011}, "volume_above_measured_percent": -1.0}, {"method": "revTPSS", "program": "VASP 6.6.1", "values": {"volume": 16.05, "a": 3.178}, "minus_measured": {"volume": -0.38, "a": -0.025}, "volume_above_measured_percent": -2.3}, {"method": "r²SCAN", "program": "our DFT code", "values": {"volume": 16.28, "a": 3.193}, "minus_measured": {"volume": -0.15, "a": -0.01}, "volume_above_measured_percent": -0.9, "vCPU_hours": 0.12, "longest_run": "Our DFT code, r²SCAN single point (4 atoms, 1,024 k-points, spin-polarised, light settings): 30 s on 4 vCPUs (AMD EPYC)"}, {"method": "r²SCAN", "program": "VASP 6.6.1", "values": {"volume": 16.29, "a": 3.194}, "minus_measured": {"volume": -0.14, "a": -0.009}, "volume_above_measured_percent": -0.9}, {"method": "r²SCAN", "program": "ABINIT 10.8.3", "values": {"volume": 16.33, "a": 3.197}, "minus_measured": {"volume": -0.1, "a": -0.006}, "volume_above_measured_percent": -0.6}, {"method": "r²SCAN+D3", "program": "our DFT code", "values": {"volume": 16.01, "a": 3.175}, "minus_measured": {"volume": -0.42, "a": -0.028}, "volume_above_measured_percent": -2.6, "vCPU_hours": 0.087, "longest_run": "Our DFT code, r²SCAN+D3 single point (4 atoms, 1,024 k-points, spin-polarised, light settings): 17 s on 4 vCPUs (AMD EPYC)"}, {"method": "r²SCAN+D4", "program": "our DFT code", "values": {"volume": 16.15, "a": 3.185}, "minus_measured": {"volume": -0.28, "a": -0.018}, "volume_above_measured_percent": -1.7, "vCPU_hours": 0.098, "longest_run": "Our DFT code, r²SCAN+D4 single point (4 atoms, 1,024 k-points, spin-polarised, light settings): 18 s on 4 vCPUs (AMD EPYC)"}, {"method": "r²SCAN+rVV10", "program": "our DFT code", "values": {"volume": 16.12, "a": 3.183}, "minus_measured": {"volume": -0.31, "a": -0.02}, "volume_above_measured_percent": -1.9, "vCPU_hours": 0.12, "longest_run": "Our DFT code, r²SCAN+rVV10 single point (4 atoms, 1,024 k-points, spin-polarised, light settings): 19 s on 4 vCPUs (Intel Xeon)"}, {"method": "SCAN", "program": "VASP 6.6.1", "values": {"volume": 16.18, "a": 3.186}, "minus_measured": {"volume": -0.25, "a": -0.017}, "volume_above_measured_percent": -1.5}], "hybrid functionals": [{"method": "B3LYP", "program": "our DFT code", "values": {"volume": 16.71, "a": 3.221}, "minus_measured": {"volume": 0.28, "a": 0.018}, "volume_above_measured_percent": 1.7, "vCPU_hours": 11, "longest_run": "Our DFT code, B3LYP single point, with its SCF unconverged (2 atoms, 1,372 k-points, spin-polarised): 17 min on 16 vCPUs (Intel Xeon)"}, {"method": "HSE06", "program": "our DFT code", "values": {"volume": 16.2, "a": 3.188}, "minus_measured": {"volume": -0.23, "a": -0.015}, "volume_above_measured_percent": -1.4, "vCPU_hours": 1.0, "longest_run": "Our DFT code, HSE06 relaxation (2 atoms, 1,372 k-points, 4 steps): 68 s on 16 vCPUs (AMD EPYC)"}, {"method": "HSE06", "program": "VASP 6.6.1", "values": {"volume": 16.18, "a": 3.186}, "minus_measured": {"volume": -0.25, "a": -0.017}, "volume_above_measured_percent": -1.5}, {"method": "HSE06+D3", "program": "our DFT code", "values": {"volume": 15.41, "a": 3.135}, "minus_measured": {"volume": -1.02, "a": -0.068}, "volume_above_measured_percent": -6.2, "vCPU_hours": 1.3, "longest_run": "Our DFT code, HSE06+D3 relaxation (2 atoms, 1,372 k-points, 5 steps): 1.8 min on 16 vCPUs (Intel Xeon)"}, {"method": "HSEsol", "program": "our DFT code", "values": {"volume": 15.76, "a": 3.159}, "minus_measured": {"volume": -0.67, "a": -0.044}, "volume_above_measured_percent": -4.1, "vCPU_hours": 1.3, "longest_run": "Our DFT code, HSEsol single point (2 atoms, 1,372 k-points, spin-polarised): 2.1 min on 16 vCPUs (Intel Xeon)"}, {"method": "PBE0", "program": "our DFT code", "values": {"volume": 16.21, "a": 3.188}, "minus_measured": {"volume": -0.22, "a": -0.015}, "volume_above_measured_percent": -1.4, "vCPU_hours": 1.7, "longest_run": "Our DFT code, PBE0 relaxation (2 atoms, 1,372 k-points, 4 steps): 3.1 min on 16 vCPUs (Intel Xeon)"}, {"method": "r²SCAN0", "program": "our DFT code", "values": {"volume": 16.12, "a": 3.183}, "minus_measured": {"volume": -0.31, "a": -0.02}, "volume_above_measured_percent": -1.9, "vCPU_hours": 1.5, "longest_run": "Our DFT code, r²SCAN0 single point (2 atoms, 1,372 k-points, spin-polarised): 99 s on 16 vCPUs (AMD EPYC)"}, {"method": "r²SCANh", "program": "our DFT code", "values": {"volume": 16.19, "a": 3.187}, "minus_measured": {"volume": -0.24, "a": -0.016}, "volume_above_measured_percent": -1.5, "vCPU_hours": 0.99, "longest_run": "Our DFT code, r²SCANh relaxation (2 atoms, 1,372 k-points, 4 steps): 77 s on 16 vCPUs (AMD EPYC)"}]}, "without_a_value": [{"methods": ["r²SCAN-L in VASP"], "why": "Our set-up doesn't run it."}, {"methods": ["OFR2 in VASP"], "why": "Our set-up doesn't run it."}]}